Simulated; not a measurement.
{"formula": "Th7Rh3", "space_group": "P6_3mc", "property": "cell", "units": {"volume": "Å³ per atom", "a": "Å", "c": "Å"}, "notes": ["The measured volume is a single paper's, mostly at room temperature, and other papers' can differ from it by 1 or 2%.", "A calculated cell leaves out zero-point and thermal expansion, unless its method names them.", "The starting structure is a measured one from the Crystallography Open Database, with 20 atoms in the primitive cell.", "Each ground state has the lowest of a few collinear magnetic orders, which needn't be the real crystal's.", "A method without structure_from relaxed the crystal itself. Its time sums all of its runs on this crystal, with any search of magnetic orders. A method with structure_from starts from that ground state, whose runs its time leaves out, and so does one with relaxed_again_from, which then relaxes the crystal by its own method. Runs on elements and free atoms, which many crystals share, are mostly left out too. Machines differ, so like runs' times can differ severalfold. K-points are counted before symmetry."], "measured": [{"quantity": "volume", "value": 27.4, "conditions": "at an unlisted temperature", "source": "Ferro and Rambaldi, Acta Crystallographica 14, 1094, 1961; COD 2310902"}, {"quantity": "a", "value": 10.028, "conditions": "at an unlisted temperature", "source": "Ferro and Rambaldi, Acta Crystallographica 14, 1094, 1961; COD 2310902"}, {"quantity": "c", "value": 6.293, "conditions": "at an unlisted temperature", "source": "Ferro and Rambaldi, Acta Crystallographica 14, 1094, 1961; COD 2310902"}], "calculated": {"learned potentials": [{"method": "MACE-MPA-0 (a learned potential that was trained on PBE), at its own relaxed structure and not DFT's", "program": "UPET 0.3.1; MACE 0.3.16; ASE 3.30", "calculation": "a look by learned potentials", "values": {"volume": 27.25}, "minus_measured": {"volume": -0.15}, "vCPU_hours": 0.34, "longest_run": "The learned potentials MACE-MPA-0, PET-MAD, PET-OMat and PET-OMATPES, relaxation in each (6 atoms): 39 s on 4 vCPUs (AMD EPYC)", "time_is_shared_with": ["PET-MAD", "PET-OMATPES", "PET-OMat"]}, {"method": "PET-MAD (a learned potential that was trained on r²SCAN), at its own relaxed structure and not DFT's", "program": "UPET 0.3.1; MACE 0.3.16; ASE 3.30", "calculation": "a look by learned potentials", "values": {"volume": 27.08}, "minus_measured": {"volume": -0.32}, "vCPU_hours": 0.34, "longest_run": "The learned potentials MACE-MPA-0, PET-MAD, PET-OMat and PET-OMATPES, relaxation in each (6 atoms): 39 s on 4 vCPUs (AMD EPYC)", "time_is_shared_with": ["PET-OMATPES", "PET-OMat", "MACE-MPA-0"]}, {"method": "PET-OMat (a learned potential that was trained on PBE), at its own relaxed structure and not DFT's", "program": "UPET 0.3.1; MACE 0.3.16; ASE 3.30", "calculation": "a look by learned potentials", "values": {"volume": 27.45}, "minus_measured": {"volume": 0.05}, "vCPU_hours": 0.34, "longest_run": "The learned potentials MACE-MPA-0, PET-MAD, PET-OMat and PET-OMATPES, relaxation in each (6 atoms): 39 s on 4 vCPUs (AMD EPYC)", "time_is_shared_with": ["PET-MAD", "PET-OMATPES", "MACE-MPA-0"]}, {"method": "PET-OMATPES (a learned potential that was trained on r²SCAN), at its own relaxed structure and not DFT's", "program": "UPET 0.3.1; MACE 0.3.16; ASE 3.30", "calculation": "a look by learned potentials", "values": {"volume": 27.35}, "minus_measured": {"volume": -0.05}, "vCPU_hours": 0.34, "longest_run": "The learned potentials MACE-MPA-0, PET-MAD, PET-OMat and PET-OMATPES, relaxation in each (6 atoms): 39 s on 4 vCPUs (AMD EPYC)", "time_is_shared_with": ["PET-MAD", "PET-OMat", "MACE-MPA-0"]}], "the local density approximation": [{"method": "LDA", "program": "our DFT code", "values": {"volume": 25.57, "a": 9.807, "c": 6.139}, "minus_measured": {"volume": -1.83, "a": -0.221, "c": -0.154}, "volume_above_measured_percent": -6.7, "magnetic_order": "none", "vCPU_hours": 1.6, "longest_run": "Our DFT code, LDA single point (20 atoms, 96 k-points, spin-polarised, light settings): 2.1 min on 4 vCPUs (AMD EPYC)"}], "GGAs": [{"method": "AM05", "program": "VASP 6.6.1", "values": {"volume": 26.2, "a": 9.881, "c": 6.197}, "minus_measured": {"volume": -1.2, "a": -0.147, "c": -0.096}, "volume_above_measured_percent": -4.4, "magnetic_order": "none"}, {"method": "BLYP", "program": "our DFT code", "values": {"volume": 29.3, "a": 10.243, "c": 6.448}, "minus_measured": {"volume": 1.9, "a": 0.215, "c": 0.155}, "volume_above_measured_percent": 6.9, "magnetic_order": "none", "vCPU_hours": 1.8, "longest_run": "Our DFT code, BLYP single point (20 atoms, 36 k-points, spin-polarised): 87 s on 4 vCPUs (AMD EPYC)"}, {"method": "PBE", "program": "VASP 6.6.1", "values": {"volume": 27.56, "a": 10.048, "c": 6.305}, "minus_measured": {"volume": 0.16, "a": 0.02, "c": 0.012}, "volume_above_measured_percent": 0.6, "magnetic_order": "none"}, {"method": "PBE", "program": "our DFT code", "values": {"volume": 27.43, "a": 10.03, "c": 6.298}, "minus_measured": {"volume": 0.03, "a": 0.002, "c": 0.005}, "volume_above_measured_percent": 0.1, "magnetic_order": "none", "vCPU_hours": 1.8, "longest_run": "Our DFT code, PBE single point (20 atoms, 96 k-points, spin-polarised, light settings): 2.1 min on 4 vCPUs (AMD EPYC)"}, {"method": "PBEsol", "program": "our DFT code", "values": {"volume": 26.13, "a": 9.875, "c": 6.189}, "minus_measured": {"volume": -1.27, "a": -0.153, "c": -0.104}, "volume_above_measured_percent": -4.6, "magnetic_order": "none", "vCPU_hours": 1.8, "longest_run": "Our DFT code, PBEsol single point (20 atoms, 96 k-points, spin-polarised, light settings): 2.1 min on 4 vCPUs (AMD EPYC)"}, {"method": "PBEsol", "program": "VASP 6.6.1", "values": {"volume": 26.28, "a": 9.898, "c": 6.195}, "minus_measured": {"volume": -1.12, "a": -0.13, "c": -0.098}, "volume_above_measured_percent": -4.1, "magnetic_order": "none"}, {"method": "revPBE", "program": "our DFT code", "values": {"volume": 27.87, "a": 10.081, "c": 6.335}, "minus_measured": {"volume": 0.47, "a": 0.053, "c": 0.042}, "volume_above_measured_percent": 1.7, "magnetic_order": "none", "vCPU_hours": 2.0, "longest_run": "Our DFT code, revPBE single point with band energies (20 atoms, 96 k-points, bands at 72 k-points): 2.5 min on 16 vCPUs (Intel Xeon)"}, {"method": "RPBE", "program": "our DFT code", "values": {"volume": 28.05, "a": 10.101, "c": 6.35}, "minus_measured": {"volume": 0.65, "a": 0.073, "c": 0.057}, "volume_above_measured_percent": 2.4, "magnetic_order": "none", "vCPU_hours": 2.0, "longest_run": "Our DFT code, RPBE single point with band energies (20 atoms, 96 k-points, bands at 72 k-points): 1.9 min on 16 vCPUs (Intel Xeon)"}], "GGAs with dispersion forces": [{"method": "BEEF-vdW", "program": "VASP 6.6.1", "values": {"volume": 27.83, "a": 10.079, "c": 6.328}, "minus_measured": {"volume": 0.43, "a": 0.051, "c": 0.035}, "volume_above_measured_percent": 1.6, "magnetic_order": "none"}, {"method": "optB86b-vdW", "program": "VASP 6.6.1", "values": {"volume": 26.87, "a": 9.968, "c": 6.244}, "minus_measured": {"volume": -0.53, "a": -0.06, "c": -0.049}, "volume_above_measured_percent": -1.9, "magnetic_order": "none"}, {"method": "optB88-vdW", "program": "VASP 6.6.1", "values": {"volume": 27.53, "a": 10.046, "c": 6.299}, "minus_measured": {"volume": 0.13, "a": 0.018, "c": 0.006}, "volume_above_measured_percent": 0.5, "magnetic_order": "none"}, {"method": "rev-vdW-DF2", "program": "VASP 6.6.1", "values": {"volume": 26.96, "a": 9.98, "c": 6.252}, "minus_measured": {"volume": -0.44, "a": -0.048, "c": -0.041}, "volume_above_measured_percent": -1.6, "magnetic_order": "none"}, {"method": "rVV10", "program": "VASP 6.6.1", "values": {"volume": 28.57, "a": 10.166, "c": 6.385}, "minus_measured": {"volume": 1.17, "a": 0.138, "c": 0.092}, "volume_above_measured_percent": 4.3, "magnetic_order": "none"}, {"method": "vdW-DF-cx", "program": "VASP 6.6.1", "values": {"volume": 26.41, "a": 9.914, "c": 6.205}, "minus_measured": {"volume": -0.99, "a": -0.114, "c": -0.088}, "volume_above_measured_percent": -3.6, "magnetic_order": "none"}, {"method": "vdW-DF2", "program": "VASP 6.6.1", "values": {"volume": 30.38, "a": 10.367, "c": 6.528}, "minus_measured": {"volume": 2.98, "a": 0.339, "c": 0.235}, "volume_above_measured_percent": 10.9, "magnetic_order": "none"}, {"method": "vdW-DF3-opt2", "program": "VASP 6.6.1", "values": {"volume": 26.85, "a": 9.967, "c": 6.242}, "minus_measured": {"volume": -0.55, "a": -0.061, "c": -0.051}, "volume_above_measured_percent": -2.0, "magnetic_order": "none"}], "meta-GGAs": [{"method": "LAK", "program": "VASP 6.6.1", "values": {"volume": 29.01, "a": 10.166, "c": 6.482}, "minus_measured": {"volume": 1.61, "a": 0.138, "c": 0.189}, "volume_above_measured_percent": 5.9, "magnetic_order": "ferromagnetic, undecided"}, {"method": "MS2", "program": "VASP 6.6.1", "values": {"volume": 26.17, "a": 9.884, "c": 6.186}, "minus_measured": {"volume": -1.23, "a": -0.144, "c": -0.107}, "volume_above_measured_percent": -4.5, "magnetic_order": "none"}, {"method": "OFR2", "program": "VASP 6.6.1", "values": {"volume": 26.52, "a": 9.913, "c": 6.232}, "minus_measured": {"volume": -0.88, "a": -0.115, "c": -0.061}, "volume_above_measured_percent": -3.2, "magnetic_order": "none"}, {"method": "revTPSS", "program": "VASP 6.6.1", "values": {"volume": 26.57, "a": 9.938, "c": 6.213}, "minus_measured": {"volume": -0.83, "a": -0.09, "c": -0.08}, "volume_above_measured_percent": -3.0, "magnetic_order": "none"}, {"method": "r²SCAN", "program": "our DFT code", "values": {"volume": 27.29, "a": 9.999, "c": 6.303}, "minus_measured": {"volume": -0.11, "a": -0.029, "c": 0.01}, "volume_above_measured_percent": -0.4, "magnetic_order": "none", "vCPU_hours": 3.7, "longest_run": "Our DFT code, r²SCAN single point (20 atoms, 36 k-points, spin-polarised): 2.5 min on 4 vCPUs (AMD EPYC)"}, {"method": "r²SCAN", "program": "VASP 6.6.1", "values": {"volume": 27.34, "a": 10.009, "c": 6.302}, "minus_measured": {"volume": -0.06, "a": -0.019, "c": 0.009}, "volume_above_measured_percent": -0.2, "magnetic_order": "none"}, {"method": "r²SCAN+D4", "program": "our DFT code", "values": {"volume": 26.94, "a": 9.957, "c": 6.276}, "minus_measured": {"volume": -0.46, "a": -0.071, "c": -0.017}, "volume_above_measured_percent": -1.7, "magnetic_order": "none", "vCPU_hours": 2.8, "longest_run": "Our DFT code, r²SCAN+D4 single point (20 atoms, 36 k-points, spin-polarised): 2.5 min on 4 vCPUs (AMD EPYC)"}, {"method": "r²SCAN+rVV10", "program": "our DFT code", "values": {"volume": 26.83, "a": 9.945, "c": 6.266}, "minus_measured": {"volume": -0.57, "a": -0.083, "c": -0.027}, "volume_above_measured_percent": -2.1, "magnetic_order": "none", "vCPU_hours": 3.3, "longest_run": "Our DFT code, r²SCAN+rVV10 single point (20 atoms, 36 k-points, spin-polarised): 2.5 min on 4 vCPUs (AMD EPYC)"}, {"method": "r²SCAN-L", "program": "VASP 6.6.1", "values": {"volume": 27.71, "a": 10.06, "c": 6.323}, "minus_measured": {"volume": 0.31, "a": 0.032, "c": 0.03}, "volume_above_measured_percent": 1.1, "magnetic_order": "none"}, {"method": "SCAN", "program": "VASP 6.6.1", "values": {"volume": 26.62, "a": 9.923, "c": 6.243}, "minus_measured": {"volume": -0.78, "a": -0.105, "c": -0.05}, "volume_above_measured_percent": -2.9, "magnetic_order": "none"}], "hybrid functionals": [{"method": "B3LYP", "program": "our DFT code", "values": {"volume": 28.81, "a": 10.162, "c": 6.442}, "minus_measured": {"volume": 1.41, "a": 0.134, "c": 0.149}, "volume_above_measured_percent": 5.1, "magnetic_order": "none", "vCPU_hours": 16, "longest_run": "Our DFT code, B3LYP relaxation (20 atoms, 16 k-points, 7 steps): 24 min on 16 vCPUs (Intel Xeon)"}, {"method": "HSE06", "program": "our DFT code", "values": {"volume": 27.23, "a": 9.988, "c": 6.303}, "minus_measured": {"volume": -0.17, "a": -0.04, "c": 0.01}, "volume_above_measured_percent": -0.6, "magnetic_order": "none", "vCPU_hours": 13, "longest_run": "Our DFT code, HSE06 relaxation (20 atoms, 16 k-points, 7 steps): 12 min on 16 vCPUs (AMD EPYC)"}, {"method": "HSE06", "program": "VASP 6.6.1", "values": {"volume": 27.26, "a": 9.997, "c": 6.298}, "minus_measured": {"volume": -0.14, "a": -0.031, "c": 0.005}, "volume_above_measured_percent": -0.5, "magnetic_order": "none"}, {"method": "HSE06+D3", "program": "our DFT code", "values": {"volume": 25.54, "a": 9.777, "c": 6.169}, "minus_measured": {"volume": -1.86, "a": -0.251, "c": -0.124}, "volume_above_measured_percent": -6.8, "magnetic_order": "none", "vCPU_hours": 12, "longest_run": "Our DFT code, HSE06+D3 relaxation (20 atoms, 16 k-points, 8 steps): 17 min on 16 vCPUs (Intel Xeon)"}, {"method": "HSEsol", "program": "our DFT code", "values": {"volume": 26.44, "a": 9.895, "c": 6.235}, "minus_measured": {"volume": -0.96, "a": -0.133, "c": -0.058}, "volume_above_measured_percent": -3.5, "magnetic_order": "none", "vCPU_hours": 16, "longest_run": "Our DFT code, HSEsol single point (20 atoms, 16 k-points, spin-polarised): 15 min on 16 vCPUs (Intel Xeon)"}, {"method": "PBE0", "program": "our DFT code", "values": {"volume": 27.24, "a": 9.979, "c": 6.317}, "minus_measured": {"volume": -0.16, "a": -0.049, "c": 0.024}, "volume_above_measured_percent": -0.6, "magnetic_order": "none", "vCPU_hours": 22, "longest_run": "Our DFT code, PBE0 relaxation (20 atoms, 16 k-points, 10 steps): 33 min on 16 vCPUs (Intel Xeon)"}, {"method": "r²SCAN0", "program": "our DFT code", "values": {"volume": 27.29, "a": 9.981, "c": 6.326}, "minus_measured": {"volume": -0.11, "a": -0.047, "c": 0.033}, "volume_above_measured_percent": -0.4, "magnetic_order": "none", "vCPU_hours": 16, "longest_run": "Our DFT code, r²SCAN0 relaxation (20 atoms, 16 k-points, 8 steps): 19 min on 16 vCPUs (AMD EPYC)"}, {"method": "r²SCANh", "program": "our DFT code", "values": {"volume": 27.18, "a": 9.962, "c": 6.324}, "minus_measured": {"volume": -0.22, "a": -0.066, "c": 0.031}, "volume_above_measured_percent": -0.8, "magnetic_order": "none", "vCPU_hours": 15, "longest_run": "Our DFT code, r²SCANh relaxation (20 atoms, 16 k-points, 8 steps): 21 min on 16 vCPUs (Intel Xeon)"}]}, "without_a_value": [{"methods": ["revPBE+D3 in our DFT code"]}, {"methods": ["r²SCAN+D3 in our DFT code"]}, {"methods": ["r²SCAN in ABINIT"], "why": "Our set-up doesn't run it."}, {"methods": ["PBE+D3 in our DFT code"]}]}